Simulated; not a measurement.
{"formula": "Mg2SiO4", "space_group": "Pnma", "property": "formation and cohesive energy", "units": {"formation energy": "eV per atom", "cohesive energy": "eV per atom"}, "notes": ["A measured enthalpy of formation is usually for about 298 K, and from the elements in their standard states. It includes zero-point motion and the heat that the compound and its elements take up from 0 K, which a calculated formation energy leaves out.", "The measured volume is a single paper's, mostly at room temperature, and other papers' can differ from it by 1 or 2%.", "The starting structure is a measured one from the Crystallography Open Database, with 28 atoms in the primitive cell.", "A method without structure_from relaxed the crystal itself. Its time sums all of its runs on this crystal, with any search of magnetic orders. A method with structure_from starts from that ground state, whose runs its time leaves out, and so does one with relaxed_again_from, which then relaxes the crystal by its own method. Runs on elements and free atoms, which many crystals share, are mostly left out too. Machines differ, so like runs' times can differ severalfold. K-points are counted before symmetry."], "measured": [{"quantity": "enthalpy of formation", "value": -3.223, "conditions": "at room temperature, taken here to be of the form with space group Pnma", "source": "quoted by Friedrich et al., arXiv:1811.08952, 2018"}, {"quantity": "cohesive energy", "value": 5.8, "conditions": "as an enthalpy, which we made from the first enthalpy of formation above and the elements' measured enthalpies of atomisation at 298 K", "source": "for the elements, Cox et al., CODATA Key Values for Thermodynamics, 1989", "remark": "Vibrations, and the free atoms' spin–orbit coupling, usually put such a value below the cohesive energy that is calculated without them, most of all with light or with heavy elements."}], "calculated": {"the local density approximation": [{"method": "LDA", "program": "our DFT code", "notes": ["Its PAW files were made for PBE, and in tests two programs' LDA formation energies typically differed by 0.01 eV per atom, and by 0.02 in oxides."], "values": {"formation energy": -3.163}, "minus_measured": {"formation energy": 0.06}, "volume_above_measured_percent": -3.5, "vCPU_hours": 0.16, "longest_run": "Our DFT code, LDA relaxation (28 atoms, 36 k-points, 6 steps): 57 s on 4 vCPUs (Intel Xeon)"}], "GGAs": [{"method": "BLYP", "program": "our DFT code", "values": {"formation energy": -2.952}, "minus_measured": {"formation energy": 0.271}, "volume_above_measured_percent": 5.0, "vCPU_hours": 0.18, "longest_run": "Our DFT code, BLYP relaxation (28 atoms, 36 k-points, 7 steps): 70 s on 4 vCPUs (Intel Xeon)"}, {"method": "PBE", "program": "VASP 6.6.1", "values": {"formation energy": -2.804}, "minus_measured": {"formation energy": 0.419}, "volume_above_measured_percent": 3.3}, {"method": "PBE", "program": "our DFT code", "values": {"formation energy": -2.806}, "minus_measured": {"formation energy": 0.417}, "volume_above_measured_percent": 3.2, "vCPU_hours": 0.14, "longest_run": "Our DFT code, PBE relaxation (28 atoms, 36 k-points, 6 steps): 52 s on 4 vCPUs (Intel Xeon)"}, {"method": "PBEsol", "program": "our DFT code", "values": {"formation energy": -2.887}, "minus_measured": {"formation energy": 0.336}, "volume_above_measured_percent": 0.3, "vCPU_hours": 0.16, "longest_run": "Our DFT code, PBEsol relaxation (28 atoms, 36 k-points, 6 steps): 50 s on 4 vCPUs (Intel Xeon)"}, {"method": "PBEsol", "program": "VASP 6.6.1", "values": {"formation energy": -2.886}, "minus_measured": {"formation energy": 0.337}, "volume_above_measured_percent": 0.4}, {"method": "revPBE", "program": "our DFT code", "values": {"formation energy": -2.659}, "minus_measured": {"formation energy": 0.564}, "volume_above_measured_percent": 5.9, "vCPU_hours": 0.16, "longest_run": "Our DFT code, revPBE relaxation (28 atoms, 36 k-points, 6 steps): 55 s on 4 vCPUs (Intel Xeon)"}, {"method": "RPBE", "program": "our DFT code", "values": {"formation energy": -2.645}, "minus_measured": {"formation energy": 0.578}, "volume_above_measured_percent": 6.7, "vCPU_hours": 0.18, "longest_run": "Our DFT code, RPBE relaxation (28 atoms, 36 k-points, 7 steps): 75 s on 4 vCPUs (Intel Xeon)"}], "GGAs with dispersion forces": [{"method": "BEEF-vdW", "program": "VASP 6.6.1", "values": {"formation energy": -2.858}, "minus_measured": {"formation energy": 0.365}, "volume_above_measured_percent": 4.1}, {"method": "optB86b-vdW", "program": "VASP 6.6.1", "values": {"formation energy": -2.991}, "minus_measured": {"formation energy": 0.232}, "volume_above_measured_percent": 1.1}, {"method": "optB88-vdW", "program": "VASP 6.6.1", "values": {"formation energy": -3.08}, "minus_measured": {"formation energy": 0.143}, "volume_above_measured_percent": 1.4}, {"method": "PBE+D3", "program": "our DFT code", "values": {"formation energy": -2.895}, "minus_measured": {"formation energy": 0.328}, "volume_above_measured_percent": 0.3, "vCPU_hours": 0.16, "longest_run": "Our DFT code, PBE+D3 relaxation (28 atoms, 36 k-points, 6 steps): 55 s on 4 vCPUs (Intel Xeon)"}, {"method": "rev-vdW-DF2", "program": "VASP 6.6.1", "values": {"formation energy": -2.98}, "minus_measured": {"formation energy": 0.243}, "volume_above_measured_percent": 1.4}, {"method": "revPBE+D3", "program": "our DFT code", "values": {"formation energy": -2.835}, "minus_measured": {"formation energy": 0.388}, "volume_above_measured_percent": 0.0, "vCPU_hours": 0.17, "longest_run": "Our DFT code, revPBE+D3 relaxation (28 atoms, 36 k-points, 7 steps): 57 s on 4 vCPUs (Intel Xeon)"}, {"method": "rVV10", "program": "VASP 6.6.1", "values": {"formation energy": -2.989}, "minus_measured": {"formation energy": 0.234}, "volume_above_measured_percent": 2.7}, {"method": "vdW-DF-cx", "program": "VASP 6.6.1", "values": {"formation energy": -2.936}, "minus_measured": {"formation energy": 0.287}, "volume_above_measured_percent": 1.2}, {"method": "vdW-DF2", "program": "VASP 6.6.1", "values": {"formation energy": -3.108}, "minus_measured": {"formation energy": 0.115}, "volume_above_measured_percent": 5.4}, {"method": "vdW-DF3-opt2", "program": "VASP 6.6.1", "values": {"formation energy": -3.012}, "minus_measured": {"formation energy": 0.211}, "volume_above_measured_percent": 0.8}], "meta-GGAs": [{"method": "LAK", "program": "VASP 6.6.1", "values": {"formation energy": -3.079}, "minus_measured": {"formation energy": 0.144}, "volume_above_measured_percent": -0.4}, {"method": "MS2", "program": "VASP 6.6.1", "values": {"formation energy": -2.903}, "minus_measured": {"formation energy": 0.32}, "volume_above_measured_percent": -0.8}, {"method": "revTPSS", "program": "VASP 6.6.1", "notes": ["In our tests this functional took one or more elements, which it isn't run on, to energies that seem too low by over 0.1 eV per atom. A compound could do the same."], "values": {"formation energy": -2.885}, "minus_measured": {"formation energy": 0.338}, "volume_above_measured_percent": 0.9}, {"method": "r²SCAN", "program": "our DFT code", "values": {"formation energy": -3.079, "cohesive energy": 5.86}, "minus_measured": {"formation energy": 0.144, "cohesive energy": 0.06}, "volume_above_measured_percent": -0.4, "vCPU_hours": 0.37, "longest_run": "Our DFT code, r²SCAN single point with band energies (28 atoms, 36 k-points, bands at 72 k-points): 48 s on 16 vCPUs (Intel Xeon)"}, {"method": "r²SCAN", "program": "VASP 6.6.1", "values": {"formation energy": -3.092, "cohesive energy": 5.85}, "minus_measured": {"formation energy": 0.131, "cohesive energy": 0.05}, "volume_above_measured_percent": -0.9}, {"method": "r²SCAN", "program": "ABINIT 10.8.3", "notes": ["With this program's PAW files, the formation energies of some oxides, nitrides and fluorides lay 0.04 to 0.07 eV per atom from another program's in tests."], "values": {"formation energy": -3.087}, "minus_measured": {"formation energy": 0.136}, "volume_above_measured_percent": -0.2}, {"method": "r²SCAN+D3", "program": "our DFT code", "values": {"formation energy": -3.125}, "minus_measured": {"formation energy": 0.098}, "volume_above_measured_percent": -1.7, "vCPU_hours": 0.2, "longest_run": "Our DFT code, r²SCAN+D3 single point (28 atoms, 36 k-points, spin-polarised): 52 s on 4 vCPUs (Intel Xeon)"}, {"method": "r²SCAN+D4", "program": "our DFT code", "values": {"formation energy": -3.13}, "minus_measured": {"formation energy": 0.093}, "volume_above_measured_percent": -0.6, "vCPU_hours": 0.39, "longest_run": "Our DFT code, r²SCAN+D4 single point (28 atoms, 36 k-points, spin-polarised): 58 s on 4 vCPUs (Intel Xeon)"}, {"method": "r²SCAN+rVV10", "program": "our DFT code", "values": {"formation energy": -3.127, "cohesive energy": 5.96}, "minus_measured": {"formation energy": 0.096, "cohesive energy": 0.16}, "volume_above_measured_percent": -1.2, "vCPU_hours": 0.34, "longest_run": "Our DFT code, r²SCAN+rVV10 relaxation (28 atoms, 36 k-points, 6 steps): 44 s on 16 vCPUs (Intel Xeon)"}, {"method": "SCAN", "program": "VASP 6.6.1", "values": {"formation energy": -3.119}, "minus_measured": {"formation energy": 0.104}, "volume_above_measured_percent": -1.6}], "hybrid functionals": [{"method": "B3LYP", "program": "our DFT code", "values": {"formation energy": -3.1}, "minus_measured": {"formation energy": 0.123}, "volume_above_measured_percent": 1.6, "vCPU_hours": 0.48, "longest_run": "Our DFT code, B3LYP relaxation (28 atoms, 18 k-points, 6 steps): 43 s on 16 vCPUs (AMD EPYC)"}, {"method": "HSE06", "program": "our DFT code", "values": {"formation energy": -2.933}, "minus_measured": {"formation energy": 0.29}, "volume_above_measured_percent": -0.2, "vCPU_hours": 0.42, "longest_run": "Our DFT code, HSE06 relaxation (28 atoms, 18 k-points, 4 steps): 32 s on 16 vCPUs (AMD EPYC)"}, {"method": "HSE06", "program": "VASP 6.6.1", "values": {"formation energy": -2.934}, "minus_measured": {"formation energy": 0.289}, "volume_above_measured_percent": 0.0}, {"method": "HSE06+D3", "program": "our DFT code", "values": {"formation energy": -3.022}, "minus_measured": {"formation energy": 0.201}, "volume_above_measured_percent": -3.2, "vCPU_hours": 1.1, "longest_run": "Our DFT code, HSE06+D3 relaxation (28 atoms, 18 k-points, 4 steps): 1.9 min on 16 vCPUs (AMD EPYC)"}, {"method": "HSEsol", "program": "our DFT code", "values": {"formation energy": -3.015}, "minus_measured": {"formation energy": 0.208}, "volume_above_measured_percent": -2.2, "vCPU_hours": 0.9, "longest_run": "Our DFT code, HSEsol relaxation (28 atoms, 18 k-points, 4 steps): 1.9 min on 16 vCPUs (AMD EPYC)"}, {"method": "PBE0", "program": "our DFT code", "values": {"formation energy": -2.944}, "minus_measured": {"formation energy": 0.279}, "volume_above_measured_percent": -0.2, "vCPU_hours": 0.48, "longest_run": "Our DFT code, PBE0 relaxation (28 atoms, 18 k-points, 4 steps): 26 s on 16 vCPUs (AMD EPYC)"}, {"method": "r²SCAN0", "program": "our DFT code", "values": {"formation energy": -3.134}, "minus_measured": {"formation energy": 0.089}, "volume_above_measured_percent": -2.2, "vCPU_hours": 0.46, "longest_run": "Our DFT code, r²SCAN0 relaxation (28 atoms, 18 k-points, 6 steps): 35 s on 16 vCPUs (AMD EPYC)"}, {"method": "r²SCANh", "program": "our DFT code", "values": {"formation energy": -3.102}, "minus_measured": {"formation energy": 0.121}, "volume_above_measured_percent": -1.1, "vCPU_hours": 0.5, "longest_run": "Our DFT code, r²SCANh relaxation (28 atoms, 18 k-points, 5 steps): 48 s on 16 vCPUs (AMD EPYC)"}]}, "without_a_value": [{"methods": ["AM05 in VASP"], "why": "It ran, and gave no value of this that we count. Its report says: Elemental O couldn't be calculated in AM05, so there is no formation energy."}, {"methods": ["r²SCAN-L in VASP"], "why": "Our set-up doesn't run it."}, {"methods": ["OFR2 in VASP"], "why": "Our set-up doesn't run it."}]}